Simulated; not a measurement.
{"formula": "Cu3Au", "space_group": "Pm-3m", "property": "cell", "units": {"volume": "Å³ per atom", "a": "Å"}, "notes": ["The measured volume is a single paper's, mostly at room temperature, and other papers' can differ from it by 1 or 2%.", "A calculated cell leaves out zero-point and thermal expansion, unless its method names them.", "The starting structure is a measured one from the Crystallography Open Database, with 4 atoms in the primitive cell.", "It also exists as a random alloy. This is the ordered form, which has the same cubic axes.", "A method without structure_from relaxed the crystal itself. Its time sums all of its runs on this crystal, with any search of magnetic orders. A method with structure_from starts from that ground state, whose runs its time leaves out, and so does one with relaxed_again_from, which then relaxes the crystal by its own method. Runs on elements and free atoms, which many crystals share, are mostly left out too. Machines differ, so like runs' times can differ severalfold. K-points are counted before symmetry."], "measured": [{"quantity": "volume", "value": 13.08, "conditions": "at an unlisted temperature", "source": "Crystal Structures, page 89, 1973; COD 9013496"}, {"quantity": "a", "value": 3.74, "conditions": "at an unlisted temperature", "source": "Crystal Structures, page 89, 1973; COD 9013496"}], "calculated": {"the local density approximation": [{"method": "LDA", "program": "our DFT code", "values": {"volume": 12.37, "a": 3.671}, "minus_measured": {"volume": -0.71, "a": -0.069}, "volume_above_measured_percent": -5.4, "vCPU_hours": 0.044, "longest_run": "Our DFT code, LDA relaxation (4 atoms, 4,394 k-points, 2 steps): 8 s on 4 vCPUs (AMD EPYC)"}], "GGAs": [{"method": "AM05", "program": "VASP 6.6.1", "values": {"volume": 12.78, "a": 3.711}, "minus_measured": {"volume": -0.3, "a": -0.029}, "volume_above_measured_percent": -2.3}, {"method": "BLYP", "program": "our DFT code", "values": {"volume": 14.42, "a": 3.864}, "minus_measured": {"volume": 1.34, "a": 0.124}, "volume_above_measured_percent": 10.3, "vCPU_hours": 0.042, "longest_run": "Our DFT code, BLYP relaxation (4 atoms, 3,456 k-points, 5 steps): 8 s on 4 vCPUs (AMD EPYC)"}, {"method": "PBE", "program": "our DFT code", "values": {"volume": 13.5, "a": 3.78}, "minus_measured": {"volume": 0.42, "a": 0.04}, "volume_above_measured_percent": 3.3, "vCPU_hours": 0.043, "longest_run": "Our DFT code, PBE relaxation (4 atoms, 4,000 k-points, 5 steps): 10 s on 4 vCPUs (AMD EPYC)"}, {"method": "PBEsol", "program": "our DFT code", "values": {"volume": 12.8, "a": 3.713}, "minus_measured": {"volume": -0.28, "a": -0.027}, "volume_above_measured_percent": -2.2, "vCPU_hours": 0.044, "longest_run": "Our DFT code, PBEsol relaxation (4 atoms, 4,394 k-points, 4 steps): 9 s on 4 vCPUs (AMD EPYC)"}, {"method": "revPBE", "program": "our DFT code", "values": {"volume": 13.82, "a": 3.81}, "minus_measured": {"volume": 0.74, "a": 0.07}, "volume_above_measured_percent": 5.7, "vCPU_hours": 0.043, "longest_run": "Our DFT code, revPBE relaxation (4 atoms, 686 k-points, 5 steps): 8 s on 4 vCPUs (AMD EPYC)"}, {"method": "RPBE", "program": "our DFT code", "values": {"volume": 13.96, "a": 3.822}, "minus_measured": {"volume": 0.88, "a": 0.082}, "volume_above_measured_percent": 6.7, "vCPU_hours": 0.043, "longest_run": "Our DFT code, RPBE relaxation (4 atoms, 3,456 k-points, 5 steps): 9 s on 4 vCPUs (AMD EPYC)"}], "GGAs with dispersion forces": [{"method": "BEEF-vdW", "program": "VASP 6.6.1", "values": {"volume": 13.97, "a": 3.823}, "minus_measured": {"volume": 0.89, "a": 0.083}, "volume_above_measured_percent": 6.8}, {"method": "optB86b-vdW", "program": "VASP 6.6.1", "values": {"volume": 13.19, "a": 3.751}, "minus_measured": {"volume": 0.11, "a": 0.011}, "volume_above_measured_percent": 0.9}, {"method": "optB88-vdW", "program": "VASP 6.6.1", "values": {"volume": 13.53, "a": 3.783}, "minus_measured": {"volume": 0.45, "a": 0.043}, "volume_above_measured_percent": 3.5}, {"method": "PBE+D3", "program": "our DFT code", "values": {"volume": 12.86, "a": 3.719}, "minus_measured": {"volume": -0.22, "a": -0.021}, "volume_above_measured_percent": -1.7, "vCPU_hours": 0.047, "longest_run": "Our DFT code, PBE+D3 relaxation (4 atoms, 4,394 k-points, 5 steps): 10 s on 4 vCPUs (AMD EPYC)"}, {"method": "rev-vdW-DF2", "program": "VASP 6.6.1", "values": {"volume": 13.27, "a": 3.758}, "minus_measured": {"volume": 0.19, "a": 0.018}, "volume_above_measured_percent": 1.5}, {"method": "revPBE+D3", "program": "our DFT code", "values": {"volume": 12.55, "a": 3.689}, "minus_measured": {"volume": -0.53, "a": -0.051}, "volume_above_measured_percent": -4.0, "vCPU_hours": 0.046, "longest_run": "Our DFT code, revPBE+D3 relaxation (4 atoms, 4,394 k-points, 2 steps): 9 s on 4 vCPUs (AMD EPYC)"}, {"method": "rVV10", "program": "VASP 6.6.1", "values": {"volume": 13.82, "a": 3.809}, "minus_measured": {"volume": 0.74, "a": 0.069}, "volume_above_measured_percent": 5.6}, {"method": "vdW-DF-cx", "program": "VASP 6.6.1", "values": {"volume": 12.95, "a": 3.728}, "minus_measured": {"volume": -0.13, "a": -0.012}, "volume_above_measured_percent": -0.9}, {"method": "vdW-DF2", "program": "VASP 6.6.1", "values": {"volume": 15.1, "a": 3.923}, "minus_measured": {"volume": 2.02, "a": 0.183}, "volume_above_measured_percent": 15.4}, {"method": "vdW-DF3-opt2", "program": "VASP 6.6.1", "values": {"volume": 13.21, "a": 3.753}, "minus_measured": {"volume": 0.13, "a": 0.013}, "volume_above_measured_percent": 1.0}], "meta-GGAs": [{"method": "LAK", "program": "VASP 6.6.1", "values": {"volume": 13.92, "a": 3.818}, "minus_measured": {"volume": 0.84, "a": 0.078}, "volume_above_measured_percent": 6.4}, {"method": "MS2", "program": "VASP 6.6.1", "values": {"volume": 12.76, "a": 3.71}, "minus_measured": {"volume": -0.32, "a": -0.03}, "volume_above_measured_percent": -2.4}, {"method": "OFR2", "program": "VASP 6.6.1", "values": {"volume": 12.81, "a": 3.715}, "minus_measured": {"volume": -0.27, "a": -0.025}, "volume_above_measured_percent": -2.0}, {"method": "revTPSS", "program": "VASP 6.6.1", "values": {"volume": 12.75, "a": 3.709}, "minus_measured": {"volume": -0.33, "a": -0.031}, "volume_above_measured_percent": -2.5}, {"method": "r²SCAN", "program": "our DFT code", "values": {"volume": 13.02, "a": 3.734}, "minus_measured": {"volume": -0.06, "a": -0.006}, "volume_above_measured_percent": -0.4, "vCPU_hours": 0.057, "longest_run": "Our DFT code, r²SCAN relaxation (4 atoms, 4,394 k-points, 4 steps): 12 s on 4 vCPUs (AMD EPYC)"}, {"method": "r²SCAN", "program": "VASP 6.6.1", "values": {"volume": 13.0, "a": 3.732}, "minus_measured": {"volume": -0.08, "a": -0.008}, "volume_above_measured_percent": -0.6}, {"method": "r²SCAN+D3", "program": "our DFT code", "values": {"volume": 12.74, "a": 3.707}, "minus_measured": {"volume": -0.34, "a": -0.033}, "volume_above_measured_percent": -2.6, "vCPU_hours": 0.05, "longest_run": "Our DFT code, r²SCAN+D3 relaxation (4 atoms, 4,394 k-points, 4 steps): 10 s on 4 vCPUs (AMD EPYC)"}, {"method": "r²SCAN+D4", "program": "our DFT code", "values": {"volume": 12.86, "a": 3.719}, "minus_measured": {"volume": -0.22, "a": -0.021}, "volume_above_measured_percent": -1.6, "vCPU_hours": 0.048, "longest_run": "Our DFT code, r²SCAN+D4 relaxation (4 atoms, 4,394 k-points, 5 steps): 11 s on 4 vCPUs (AMD EPYC)"}, {"method": "r²SCAN+rVV10", "program": "our DFT code", "values": {"volume": 12.84, "a": 3.717}, "minus_measured": {"volume": -0.24, "a": -0.023}, "volume_above_measured_percent": -1.8, "vCPU_hours": 0.07, "longest_run": "Our DFT code, r²SCAN+rVV10 single point with density of states (4 atoms, 2,916 k-points): 10 s on 4 vCPUs (AMD EPYC)"}, {"method": "SCAN", "program": "VASP 6.6.1", "values": {"volume": 12.8, "a": 3.713}, "minus_measured": {"volume": -0.28, "a": -0.027}, "volume_above_measured_percent": -2.1}], "hybrid functionals": [{"method": "B3LYP", "program": "our DFT code", "values": {"volume": 14.19, "a": 3.843}, "minus_measured": {"volume": 1.11, "a": 0.103}, "volume_above_measured_percent": 8.5, "vCPU_hours": 0.37, "longest_run": "Our DFT code, B3LYP relaxation (4 atoms, 500 k-points, 5 steps): 72 s on 16 vCPUs (AMD EPYC)"}, {"method": "HSE06", "program": "our DFT code", "values": {"volume": 13.4, "a": 3.771}, "minus_measured": {"volume": 0.32, "a": 0.031}, "volume_above_measured_percent": 2.5, "vCPU_hours": 0.35, "longest_run": "Our DFT code, HSE06 relaxation (4 atoms, 500 k-points, 4 steps): 63 s on 16 vCPUs (AMD EPYC)"}, {"method": "HSE06+D3", "program": "our DFT code", "values": {"volume": 12.59, "a": 3.693}, "minus_measured": {"volume": -0.49, "a": -0.047}, "volume_above_measured_percent": -3.7, "vCPU_hours": 0.51, "longest_run": "Our DFT code, HSE06+D3 relaxation (4 atoms, 500 k-points, 4 steps): 1.7 min on 16 vCPUs (Intel Xeon)"}, {"method": "HSEsol", "program": "our DFT code", "values": {"volume": 12.9, "a": 3.723}, "minus_measured": {"volume": -0.18, "a": -0.017}, "volume_above_measured_percent": -1.4, "vCPU_hours": 0.7, "longest_run": "Our DFT code, HSEsol relaxation (4 atoms, 500 k-points, 4 steps): 2.4 min on 16 vCPUs (Intel Xeon)"}, {"method": "PBE0", "program": "our DFT code", "values": {"volume": 13.39, "a": 3.77}, "minus_measured": {"volume": 0.31, "a": 0.03}, "volume_above_measured_percent": 2.4, "vCPU_hours": 0.48, "longest_run": "Our DFT code, PBE0 relaxation (4 atoms, 500 k-points, 4 steps): 96 s on 16 vCPUs (AMD EPYC)"}, {"method": "r²SCAN0", "program": "our DFT code", "values": {"volume": 13.11, "a": 3.743}, "minus_measured": {"volume": 0.03, "a": 0.003}, "volume_above_measured_percent": 0.2, "vCPU_hours": 0.45, "longest_run": "Our DFT code, r²SCAN0 relaxation (4 atoms, 500 k-points, 4 steps): 90 s on 16 vCPUs (Intel Xeon)"}, {"method": "r²SCANh", "program": "our DFT code", "values": {"volume": 13.04, "a": 3.736}, "minus_measured": {"volume": -0.04, "a": -0.004}, "volume_above_measured_percent": -0.3, "vCPU_hours": 0.75, "longest_run": "Our DFT code, r²SCANh relaxation (4 atoms, 500 k-points, 3 steps): 2.6 min on 16 vCPUs (Intel Xeon)"}]}}